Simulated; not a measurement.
{"formula": "Zn4Si2O7(OH)2·H2O", "space_group": "Imm2", "property": "cell", "units": {"volume": "Å³ per atom", "a": "Å", "b": "Å", "c": "Å"}, "notes": ["The measured volume is a single paper's, mostly at room temperature, and other papers' can differ from it by 1 or 2%.", "A calculated cell leaves out zero-point and thermal expansion, unless its method names them.", "The starting structure is a measured one from the Crystallography Open Database, with 20 atoms in the primitive cell.", "A method without structure_from relaxed the crystal itself. Its time sums all of its runs on this crystal, with any search of magnetic orders. A method with structure_from starts from that ground state, whose runs its time leaves out, and so does one with relaxed_again_from, which then relaxes the crystal by its own method. Runs on elements and free atoms, which many crystals share, are mostly left out too. Machines differ, so like runs' times can differ severalfold. K-points are counted before symmetry."], "measured": [{"quantity": "volume", "value": 11.48, "conditions": "at an unlisted temperature", "source": "Zeitschrift für Kristallographie, 1977; COD 9008269"}, {"quantity": "a", "value": 8.367, "conditions": "at an unlisted temperature", "source": "Zeitschrift für Kristallographie, 1977; COD 9008269"}, {"quantity": "b", "value": 10.73, "conditions": "at an unlisted temperature", "source": "Zeitschrift für Kristallographie, 1977; COD 9008269"}, {"quantity": "c", "value": 5.115, "conditions": "at an unlisted temperature", "source": "Zeitschrift für Kristallographie, 1977; COD 9008269"}], "calculated": {"the local density approximation": [{"method": "LDA", "program": "our DFT code", "values": {"volume": 10.96, "a": 8.292, "b": 10.646, "c": 4.964}, "minus_measured": {"volume": -0.52, "a": -0.075, "b": -0.084, "c": -0.151}, "volume_above_measured_percent": -4.6, "vCPU_hours": 0.19, "longest_run": "Our DFT code, LDA relaxation (20 atoms, 45 k-points, 14 steps): 62 s on 4 vCPUs (AMD EPYC)"}], "GGAs": [{"method": "AM05", "program": "VASP 6.6.1", "values": {"volume": 11.59, "a": 8.462, "b": 10.754, "c": 5.096}, "minus_measured": {"volume": 0.11, "a": 0.095, "b": 0.024, "c": -0.019}, "volume_above_measured_percent": 1.0}, {"method": "BLYP", "program": "our DFT code", "values": {"volume": 12.28, "a": 8.606, "b": 10.911, "c": 5.231}, "minus_measured": {"volume": 0.8, "a": 0.239, "b": 0.181, "c": 0.116}, "volume_above_measured_percent": 7.0, "vCPU_hours": 0.18, "longest_run": "Our DFT code, BLYP relaxation (20 atoms, 45 k-points, 15 steps): 78 s on 4 vCPUs (AMD EPYC)"}, {"method": "PBE", "program": "our DFT code", "values": {"volume": 11.96, "a": 8.538, "b": 10.846, "c": 5.166}, "minus_measured": {"volume": 0.48, "a": 0.171, "b": 0.116, "c": 0.051}, "volume_above_measured_percent": 4.2, "vCPU_hours": 0.23, "longest_run": "Our DFT code, PBE relaxation (20 atoms, 45 k-points, 11 steps): 2.0 min on 4 vCPUs (Intel Xeon)"}, {"method": "PBEsol", "program": "our DFT code", "values": {"volume": 11.45, "a": 8.419, "b": 10.747, "c": 5.061}, "minus_measured": {"volume": -0.03, "a": 0.052, "b": 0.017, "c": -0.054}, "volume_above_measured_percent": -0.3, "vCPU_hours": 0.2, "longest_run": "Our DFT code, PBEsol relaxation (20 atoms, 45 k-points, 12 steps): 85 s on 4 vCPUs (Intel Xeon)"}, {"method": "revPBE", "program": "our DFT code", "values": {"volume": 12.33, "a": 8.635, "b": 10.908, "c": 5.236}, "minus_measured": {"volume": 0.85, "a": 0.268, "b": 0.178, "c": 0.121}, "volume_above_measured_percent": 7.4, "vCPU_hours": 0.22, "longest_run": "Our DFT code, revPBE relaxation (20 atoms, 45 k-points, 13 steps): 97 s on 4 vCPUs (AMD EPYC)"}, {"method": "RPBE", "program": "our DFT code", "values": {"volume": 12.45, "a": 8.663, "b": 10.932, "c": 5.258}, "minus_measured": {"volume": 0.97, "a": 0.296, "b": 0.202, "c": 0.143}, "volume_above_measured_percent": 8.4, "vCPU_hours": 0.28, "longest_run": "Our DFT code, RPBE relaxation (20 atoms, 45 k-points, 13 steps): 2.6 min on 4 vCPUs (Intel Xeon)"}], "GGAs with dispersion forces": [{"method": "BEEF-vdW", "program": "VASP 6.6.1", "values": {"volume": 12.13, "a": 8.577, "b": 10.841, "c": 5.219}, "minus_measured": {"volume": 0.65, "a": 0.21, "b": 0.111, "c": 0.104}, "volume_above_measured_percent": 5.7}, {"method": "optB86b-vdW", "program": "VASP 6.6.1", "values": {"volume": 11.64, "a": 8.46, "b": 10.772, "c": 5.109}, "minus_measured": {"volume": 0.16, "a": 0.093, "b": 0.042, "c": -0.006}, "volume_above_measured_percent": 1.4}, {"method": "optB88-vdW", "program": "VASP 6.6.1", "values": {"volume": 11.72, "a": 8.472, "b": 10.793, "c": 5.128}, "minus_measured": {"volume": 0.24, "a": 0.105, "b": 0.063, "c": 0.013}, "volume_above_measured_percent": 2.1}, {"method": "PBE+D3", "program": "our DFT code", "values": {"volume": 11.68, "a": 8.458, "b": 10.8, "c": 5.112}, "minus_measured": {"volume": 0.2, "a": 0.091, "b": 0.07, "c": -0.003}, "volume_above_measured_percent": 1.7, "vCPU_hours": 0.19, "longest_run": "Our DFT code, PBE+D3 relaxation (20 atoms, 45 k-points, 12 steps): 90 s on 4 vCPUs (Intel Xeon)"}, {"method": "rev-vdW-DF2", "program": "VASP 6.6.1", "values": {"volume": 11.69, "a": 8.467, "b": 10.785, "c": 5.118}, "minus_measured": {"volume": 0.21, "a": 0.1, "b": 0.055, "c": 0.003}, "volume_above_measured_percent": 1.8}, {"method": "revPBE+D3", "program": "our DFT code", "values": {"volume": 11.74, "a": 8.466, "b": 10.823, "c": 5.124}, "minus_measured": {"volume": 0.26, "a": 0.099, "b": 0.093, "c": 0.009}, "volume_above_measured_percent": 2.2, "vCPU_hours": 0.24, "longest_run": "Our DFT code, revPBE+D3 relaxation (20 atoms, 45 k-points, 12 steps): 2.2 min on 4 vCPUs (Intel Xeon)"}, {"method": "rVV10", "program": "VASP 6.6.1", "values": {"volume": 11.87, "a": 8.489, "b": 10.868, "c": 5.146}, "minus_measured": {"volume": 0.39, "a": 0.122, "b": 0.138, "c": 0.031}, "volume_above_measured_percent": 3.4}, {"method": "vdW-DF-cx", "program": "VASP 6.6.1", "values": {"volume": 11.57, "a": 8.456, "b": 10.749, "c": 5.093}, "minus_measured": {"volume": 0.09, "a": 0.089, "b": 0.019, "c": -0.022}, "volume_above_measured_percent": 0.8}, {"method": "vdW-DF2", "program": "VASP 6.6.1", "values": {"volume": 12.36, "a": 8.6, "b": 10.952, "c": 5.247}, "minus_measured": {"volume": 0.88, "a": 0.233, "b": 0.222, "c": 0.132}, "volume_above_measured_percent": 7.6}, {"method": "vdW-DF3-opt2", "program": "VASP 6.6.1", "values": {"volume": 11.61, "a": 8.447, "b": 10.773, "c": 5.103}, "minus_measured": {"volume": 0.13, "a": 0.08, "b": 0.043, "c": -0.012}, "volume_above_measured_percent": 1.1}], "meta-GGAs": [{"method": "LAK", "program": "VASP 6.6.1", "values": {"volume": 11.68, "a": 8.429, "b": 10.797, "c": 5.134}, "minus_measured": {"volume": 0.2, "a": 0.062, "b": 0.067, "c": 0.019}, "volume_above_measured_percent": 1.7}, {"method": "MS2", "program": "VASP 6.6.1", "values": {"volume": 11.49, "a": 8.407, "b": 10.735, "c": 5.091}, "minus_measured": {"volume": 0.01, "a": 0.04, "b": 0.005, "c": -0.024}, "volume_above_measured_percent": 0.1}, {"method": "revTPSS", "program": "VASP 6.6.1", "values": {"volume": 11.78, "a": 8.507, "b": 10.817, "c": 5.119}, "minus_measured": {"volume": 0.3, "a": 0.14, "b": 0.087, "c": 0.004}, "volume_above_measured_percent": 2.6}, {"method": "r²SCAN", "program": "our DFT code", "values": {"volume": 11.49, "a": 8.423, "b": 10.719, "c": 5.089}, "minus_measured": {"volume": 0.01, "a": 0.056, "b": -0.011, "c": -0.026}, "volume_above_measured_percent": 0.1, "vCPU_hours": 0.35, "longest_run": "Our DFT code, r²SCAN relaxation (20 atoms, 45 k-points, 8 steps): 1.9 min on 4 vCPUs (Intel Xeon)"}, {"method": "r²SCAN", "program": "VASP 6.6.1", "values": {"volume": 11.5, "a": 8.421, "b": 10.734, "c": 5.088}, "minus_measured": {"volume": 0.02, "a": 0.054, "b": 0.004, "c": -0.027}, "volume_above_measured_percent": 0.2}, {"method": "r²SCAN+D3", "program": "our DFT code", "values": {"volume": 11.36, "a": 8.388, "b": 10.699, "c": 5.065}, "minus_measured": {"volume": -0.12, "a": 0.021, "b": -0.031, "c": -0.05}, "volume_above_measured_percent": -1.0, "vCPU_hours": 0.26, "longest_run": "Our DFT code, r²SCAN+D3 relaxation (20 atoms, 45 k-points, 10 steps): 78 s on 4 vCPUs (AMD EPYC)"}, {"method": "r²SCAN+D4", "program": "our DFT code", "values": {"volume": 11.38, "a": 8.393, "b": 10.701, "c": 5.067}, "minus_measured": {"volume": -0.1, "a": 0.026, "b": -0.029, "c": -0.048}, "volume_above_measured_percent": -0.9, "vCPU_hours": 0.27, "longest_run": "Our DFT code, r²SCAN+D4 relaxation (20 atoms, 45 k-points, 10 steps): 1.7 min on 4 vCPUs (AMD EPYC)"}, {"method": "r²SCAN+rVV10", "program": "our DFT code", "values": {"volume": 11.36, "a": 8.387, "b": 10.699, "c": 5.062}, "minus_measured": {"volume": -0.12, "a": 0.02, "b": -0.031, "c": -0.053}, "volume_above_measured_percent": -1.1, "vCPU_hours": 0.54, "longest_run": "Our DFT code, r²SCAN+rVV10 relaxation (20 atoms, 45 k-points, 9 steps): 60 s on 16 vCPUs (Intel Xeon)"}, {"method": "SCAN", "program": "VASP 6.6.1", "values": {"volume": 11.4, "a": 8.395, "b": 10.707, "c": 5.075}, "minus_measured": {"volume": -0.08, "a": 0.028, "b": -0.023, "c": -0.04}, "volume_above_measured_percent": -0.7}], "hybrid functionals": [{"method": "B3LYP", "program": "our DFT code", "values": {"volume": 11.9, "a": 8.519, "b": 10.798, "c": 5.175}, "minus_measured": {"volume": 0.42, "a": 0.152, "b": 0.068, "c": 0.06}, "volume_above_measured_percent": 3.7, "vCPU_hours": 1.6, "longest_run": "Our DFT code, B3LYP relaxation (20 atoms, 3×3×3 k-mesh, 9 steps): 4.3 min on 16 vCPUs (Intel Xeon)"}, {"method": "HSE06", "program": "our DFT code", "values": {"volume": 11.66, "a": 8.468, "b": 10.744, "c": 5.125}, "minus_measured": {"volume": 0.18, "a": 0.101, "b": 0.014, "c": 0.01}, "volume_above_measured_percent": 1.5, "vCPU_hours": 1.6, "longest_run": "Our DFT code, HSE06 relaxation (20 atoms, 3×3×3 k-mesh, 8 steps): 3.4 min on 16 vCPUs (AMD EPYC)"}, {"method": "HSE06+D3", "program": "our DFT code", "values": {"volume": 11.39, "a": 8.392, "b": 10.701, "c": 5.072}, "minus_measured": {"volume": -0.09, "a": 0.025, "b": -0.029, "c": -0.043}, "volume_above_measured_percent": -0.8, "vCPU_hours": 1.3, "longest_run": "Our DFT code, HSE06+D3 relaxation (20 atoms, 3×3×3 k-mesh, 6 steps): 1.9 min on 16 vCPUs (AMD EPYC)"}, {"method": "HSEsol", "program": "our DFT code", "values": {"volume": 11.3, "a": 8.38, "b": 10.673, "c": 5.053}, "minus_measured": {"volume": -0.18, "a": 0.013, "b": -0.057, "c": -0.062}, "volume_above_measured_percent": -1.6, "vCPU_hours": 1.1, "longest_run": "Our DFT code, HSEsol relaxation (20 atoms, 3×3×3 k-mesh, 5 steps): 2.5 min on 16 vCPUs (Intel Xeon)"}, {"method": "PBE0", "program": "our DFT code", "values": {"volume": 11.64, "a": 8.465, "b": 10.74, "c": 5.121}, "minus_measured": {"volume": 0.16, "a": 0.098, "b": 0.01, "c": 0.006}, "volume_above_measured_percent": 1.4, "vCPU_hours": 1.9, "longest_run": "Our DFT code, PBE0 relaxation (20 atoms, 3×3×3 k-mesh, 8 steps): 3.2 min on 16 vCPUs (AMD EPYC)"}, {"method": "r²SCAN0", "program": "our DFT code", "values": {"volume": 11.36, "a": 8.396, "b": 10.67, "c": 5.074}, "minus_measured": {"volume": -0.12, "a": 0.029, "b": -0.06, "c": -0.041}, "volume_above_measured_percent": -1.0, "vCPU_hours": 1.4, "longest_run": "Our DFT code, r²SCAN0 relaxation (20 atoms, 3×3×3 k-mesh, 7 steps): 2.6 min on 16 vCPUs (Intel Xeon)"}, {"method": "r²SCANh", "program": "our DFT code", "values": {"volume": 11.43, "a": 8.412, "b": 10.698, "c": 5.083}, "minus_measured": {"volume": -0.05, "a": 0.045, "b": -0.032, "c": -0.032}, "volume_above_measured_percent": -0.4, "vCPU_hours": 1.0, "longest_run": "Our DFT code, r²SCANh relaxation (20 atoms, 3×3×3 k-mesh, 6 steps): 2.0 min on 16 vCPUs (AMD EPYC)"}]}, "without_a_value": [{"methods": ["OFR2 in VASP"], "why": "Our set-up doesn't run it."}, {"methods": ["AFQMC on the volume, on r²SCAN in our DFT code"], "why": "It gave no result. On the k-mesh that it needs, the RPA that corrects for the cell's size could outlast the 20 hours that a run is given here. The check before a run only estimates that mesh, so it passes some cells that are then refused."}]}